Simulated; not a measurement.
{"formula": "KAg2PS4", "space_group": "I-42m", "property": "cell", "units": {"volume": "Å³ per atom", "a": "Å", "c": "Å"}, "notes": ["The measured volume is a single paper's, mostly at room temperature, and other papers' can differ from it by 1 or 2%.", "A calculated cell leaves out zero-point and thermal expansion, unless its method names them.", "The starting structure is a measured one from the Crystallography Open Database, with 8 atoms in the primitive cell.", "A method without structure_from relaxed the crystal itself. Its time sums all of its runs on this crystal, with any search of magnetic orders. A method with structure_from starts from that ground state, whose runs its time leaves out, and so does one with relaxed_again_from, which then relaxes the crystal by its own method. Runs on elements and free atoms, which many crystals share, are mostly left out too. Machines differ, so like runs' times can differ severalfold. K-points are counted before symmetry."], "measured": [{"quantity": "volume", "value": 22.56, "conditions": "at an unlisted temperature", "source": "Wu and Bensch, Journal of Solid State Chemistry, 2008; COD 1509658"}, {"quantity": "a", "value": 6.647, "conditions": "at an unlisted temperature", "source": "Wu and Bensch, Journal of Solid State Chemistry, 2008; COD 1509658"}, {"quantity": "c", "value": 8.169, "conditions": "at an unlisted temperature", "source": "Wu and Bensch, Journal of Solid State Chemistry, 2008; COD 1509658"}], "calculated": {"the local density approximation": [{"method": "LDA", "program": "our DFT code", "values": {"volume": 20.95, "a": 6.423, "c": 8.125}, "minus_measured": {"volume": -1.61, "a": -0.224, "c": -0.044}, "volume_above_measured_percent": -7.1, "vCPU_hours": 0.06, "longest_run": "Our DFT code, LDA relaxation (8 atoms, 75 k-points, 7 steps): 26 s on 4 vCPUs (Intel Xeon)"}], "GGAs": [{"method": "AM05", "program": "VASP 6.6.1", "values": {"volume": 22.38, "a": 6.495, "c": 8.488}, "minus_measured": {"volume": -0.18, "a": -0.152, "c": 0.319}, "volume_above_measured_percent": -0.8}, {"method": "BLYP", "program": "our DFT code", "values": {"volume": 25.43, "a": 6.695, "c": 9.078}, "minus_measured": {"volume": 2.87, "a": 0.048, "c": 0.909}, "volume_above_measured_percent": 12.7, "vCPU_hours": 0.083, "longest_run": "Our DFT code, BLYP single point with band energies (8 atoms, 75 k-points, bands at 29 k-points): 25 s on 4 vCPUs (Intel Xeon)"}, {"method": "PBE", "program": "VASP 6.6.1", "values": {"volume": 23.41, "a": 6.617, "c": 8.556}, "minus_measured": {"volume": 0.85, "a": -0.03, "c": 0.387}, "volume_above_measured_percent": 3.8}, {"method": "PBE", "program": "our DFT code", "values": {"volume": 23.48, "a": 6.614, "c": 8.587}, "minus_measured": {"volume": 0.92, "a": -0.033, "c": 0.418}, "volume_above_measured_percent": 4.1, "vCPU_hours": 0.082, "longest_run": "Our DFT code, PBE relaxation (8 atoms, 75 k-points, 6 steps): 25 s on 4 vCPUs (Intel Xeon)"}, {"method": "PBEsol", "program": "our DFT code", "values": {"volume": 21.91, "a": 6.499, "c": 8.299}, "minus_measured": {"volume": -0.65, "a": -0.148, "c": 0.13}, "volume_above_measured_percent": -2.9, "vCPU_hours": 0.057, "longest_run": "Our DFT code, PBEsol relaxation (8 atoms, 75 k-points, 5 steps): 24 s on 4 vCPUs (Intel Xeon)"}, {"method": "PBEsol", "program": "VASP 6.6.1", "values": {"volume": 21.9, "a": 6.5, "c": 8.293}, "minus_measured": {"volume": -0.66, "a": -0.147, "c": 0.124}, "volume_above_measured_percent": -2.9}, {"method": "revPBE", "program": "our DFT code", "values": {"volume": 24.64, "a": 6.68, "c": 8.834}, "minus_measured": {"volume": 2.08, "a": 0.033, "c": 0.665}, "volume_above_measured_percent": 9.2, "vCPU_hours": 0.087, "longest_run": "Our DFT code, revPBE single point (8 atoms, 192 k-points): 29 s on 4 vCPUs (Intel Xeon)"}, {"method": "RPBE", "program": "our DFT code", "values": {"volume": 25.04, "a": 6.709, "c": 8.902}, "minus_measured": {"volume": 2.48, "a": 0.062, "c": 0.733}, "volume_above_measured_percent": 11.0, "vCPU_hours": 0.083, "longest_run": "Our DFT code, RPBE relaxation (8 atoms, 75 k-points, 7 steps): 28 s on 4 vCPUs (Intel Xeon)"}], "GGAs with dispersion forces": [{"method": "BEEF-vdW", "program": "VASP 6.6.1", "values": {"volume": 23.99, "a": 6.751, "c": 8.421}, "minus_measured": {"volume": 1.43, "a": 0.104, "c": 0.252}, "volume_above_measured_percent": 6.4}, {"method": "optB86b-vdW", "program": "VASP 6.6.1", "values": {"volume": 22.24, "a": 6.632, "c": 8.089}, "minus_measured": {"volume": -0.32, "a": -0.015, "c": -0.08}, "volume_above_measured_percent": -1.4}, {"method": "optB88-vdW", "program": "VASP 6.6.1", "values": {"volume": 22.72, "a": 6.676, "c": 8.155}, "minus_measured": {"volume": 0.16, "a": 0.029, "c": -0.014}, "volume_above_measured_percent": 0.7}, {"method": "PBE+D3", "program": "our DFT code", "values": {"volume": 21.94, "a": 6.596, "c": 8.07}, "minus_measured": {"volume": -0.62, "a": -0.051, "c": -0.099}, "volume_above_measured_percent": -2.7, "vCPU_hours": 0.061, "longest_run": "Our DFT code, PBE+D3 single point (8 atoms, 75 k-points, spin-polarised): 22 s on 4 vCPUs (Intel Xeon)"}, {"method": "rev-vdW-DF2", "program": "VASP 6.6.1", "values": {"volume": 22.38, "a": 6.63, "c": 8.147}, "minus_measured": {"volume": -0.18, "a": -0.017, "c": -0.022}, "volume_above_measured_percent": -0.8}, {"method": "revPBE+D3", "program": "our DFT code", "values": {"volume": 21.45, "a": 6.623, "c": 7.825}, "minus_measured": {"volume": -1.11, "a": -0.024, "c": -0.344}, "volume_above_measured_percent": -4.9, "vCPU_hours": 0.062, "longest_run": "Our DFT code, revPBE+D3 single point (8 atoms, 6×6×6 k-mesh): 21 s on 4 vCPUs (Intel Xeon)"}, {"method": "rVV10", "program": "VASP 6.6.1", "values": {"volume": 23.01, "a": 6.696, "c": 8.213}, "minus_measured": {"volume": 0.45, "a": 0.049, "c": 0.044}, "volume_above_measured_percent": 2.0}, {"method": "vdW-DF-cx", "program": "VASP 6.6.1", "values": {"volume": 21.91, "a": 6.594, "c": 8.061}, "minus_measured": {"volume": -0.65, "a": -0.053, "c": -0.108}, "volume_above_measured_percent": -2.9}, {"method": "vdW-DF2", "program": "VASP 6.6.1", "values": {"volume": 25.04, "a": 6.877, "c": 8.472}, "minus_measured": {"volume": 2.48, "a": 0.23, "c": 0.303}, "volume_above_measured_percent": 11.0}, {"method": "vdW-DF3-opt2", "program": "VASP 6.6.1", "values": {"volume": 22.15, "a": 6.617, "c": 8.096}, "minus_measured": {"volume": -0.41, "a": -0.03, "c": -0.073}, "volume_above_measured_percent": -1.8}], "meta-GGAs": [{"method": "LAK", "program": "VASP 6.6.1", "values": {"volume": 23.79, "a": 6.748, "c": 8.359}, "minus_measured": {"volume": 1.23, "a": 0.101, "c": 0.19}, "volume_above_measured_percent": 5.4}, {"method": "MS2", "program": "VASP 6.6.1", "values": {"volume": 22.6, "a": 6.613, "c": 8.269}, "minus_measured": {"volume": 0.04, "a": -0.034, "c": 0.1}, "volume_above_measured_percent": 0.2}, {"method": "revTPSS", "program": "VASP 6.6.1", "values": {"volume": 22.57, "a": 6.65, "c": 8.166}, "minus_measured": {"volume": 0.01, "a": 0.003, "c": -0.003}, "volume_above_measured_percent": 0.0}, {"method": "r²SCAN", "program": "our DFT code", "values": {"volume": 22.67, "a": 6.632, "c": 8.247}, "minus_measured": {"volume": 0.11, "a": -0.015, "c": 0.078}, "volume_above_measured_percent": 0.5, "vCPU_hours": 0.089, "longest_run": "Our DFT code, r²SCAN single point (8 atoms, 192 k-points): 27 s on 4 vCPUs (Intel Xeon)"}, {"method": "r²SCAN", "program": "VASP 6.6.1", "values": {"volume": 22.63, "a": 6.627, "c": 8.245}, "minus_measured": {"volume": 0.07, "a": -0.02, "c": 0.076}, "volume_above_measured_percent": 0.3}, {"method": "r²SCAN", "program": "ABINIT 10.8.3", "values": {"volume": 22.67, "a": 6.628, "c": 8.257}, "minus_measured": {"volume": 0.11, "a": -0.019, "c": 0.088}, "volume_above_measured_percent": 0.5}, {"method": "r²SCAN+D3", "program": "our DFT code", "values": {"volume": 22.02, "a": 6.617, "c": 8.049}, "minus_measured": {"volume": -0.54, "a": -0.03, "c": -0.12}, "volume_above_measured_percent": -2.4, "vCPU_hours": 0.093, "longest_run": "Our DFT code, r²SCAN+D3 relaxation (8 atoms, 75 k-points, 6 steps): 27 s on 4 vCPUs (Intel Xeon)"}, {"method": "r²SCAN+D4", "program": "our DFT code", "values": {"volume": 22.22, "a": 6.624, "c": 8.101}, "minus_measured": {"volume": -0.34, "a": -0.023, "c": -0.068}, "volume_above_measured_percent": -1.5, "vCPU_hours": 0.072, "longest_run": "Our DFT code, r²SCAN+D4 relaxation (8 atoms, 75 k-points, 5 steps): 29 s on 4 vCPUs (Intel Xeon)"}, {"method": "r²SCAN+rVV10", "program": "our DFT code", "values": {"volume": 22.09, "a": 6.625, "c": 8.053}, "minus_measured": {"volume": -0.47, "a": -0.022, "c": -0.116}, "volume_above_measured_percent": -2.1, "vCPU_hours": 0.089, "longest_run": "Our DFT code, r²SCAN+rVV10 single point (8 atoms, 75 k-points, spin-polarised): 28 s on 4 vCPUs (Intel Xeon)"}, {"method": "r²SCAN-L", "program": "VASP 6.6.1", "values": {"volume": 22.71, "a": 6.668, "c": 8.171}, "minus_measured": {"volume": 0.15, "a": 0.021, "c": 0.002}, "volume_above_measured_percent": 0.7}, {"method": "SCAN", "program": "VASP 6.6.1", "values": {"volume": 22.41, "a": 6.597, "c": 8.238}, "minus_measured": {"volume": -0.15, "a": -0.05, "c": 0.069}, "volume_above_measured_percent": -0.7}], "hybrid functionals": [{"method": "B3LYP", "program": "our DFT code", "values": {"volume": 24.71, "a": 6.679, "c": 8.862}, "minus_measured": {"volume": 2.15, "a": 0.032, "c": 0.693}, "volume_above_measured_percent": 9.5, "vCPU_hours": 0.4, "longest_run": "Our DFT code, B3LYP relaxation (8 atoms, 3×3×3 k-mesh, 7 steps): 34 s on 16 vCPUs (Intel Xeon)"}, {"method": "HSE06", "program": "our DFT code", "values": {"volume": 23.2, "a": 6.618, "c": 8.474}, "minus_measured": {"volume": 0.64, "a": -0.029, "c": 0.305}, "volume_above_measured_percent": 2.8, "vCPU_hours": 0.35, "longest_run": "Our DFT code, HSE06 single point with band energies (8 atoms, 75 k-points, bands at 3 k-points): 36 s on 16 vCPUs (Intel Xeon)"}, {"method": "HSE06", "program": "VASP 6.6.1", "values": {"volume": 23.24, "a": 6.619, "c": 8.488}, "minus_measured": {"volume": 0.68, "a": -0.028, "c": 0.319}, "volume_above_measured_percent": 3.0}, {"method": "HSE06+D3", "program": "our DFT code", "values": {"volume": 21.55, "a": 6.578, "c": 7.967}, "minus_measured": {"volume": -1.01, "a": -0.069, "c": -0.202}, "volume_above_measured_percent": -4.5, "vCPU_hours": 0.29, "longest_run": "Our DFT code, r²SCAN+rVV10 single point (8 atoms, 75 k-points, spin-polarised): 28 s on 4 vCPUs (Intel Xeon)"}, {"method": "HSEsol", "program": "our DFT code", "values": {"volume": 22.07, "a": 6.531, "c": 8.279}, "minus_measured": {"volume": -0.49, "a": -0.116, "c": 0.11}, "volume_above_measured_percent": -2.2, "vCPU_hours": 0.53, "longest_run": "Our DFT code, HSEsol relaxation (8 atoms, 3×3×3 k-mesh, 6 steps): 53 s on 16 vCPUs (Intel Xeon)"}, {"method": "PBE0", "program": "our DFT code", "values": {"volume": 23.14, "a": 6.619, "c": 8.452}, "minus_measured": {"volume": 0.58, "a": -0.028, "c": 0.283}, "volume_above_measured_percent": 2.6, "vCPU_hours": 0.29, "longest_run": "Our DFT code, r²SCAN single point (8 atoms, 192 k-points): 31 s on 4 vCPUs (Intel Xeon)"}, {"method": "r²SCAN0", "program": "our DFT code", "values": {"volume": 22.71, "a": 6.638, "c": 8.245}, "minus_measured": {"volume": 0.15, "a": -0.009, "c": 0.076}, "volume_above_measured_percent": 0.7, "vCPU_hours": 0.4, "longest_run": "Our DFT code, r²SCAN0 relaxation (8 atoms, 3×3×3 k-mesh, 4 steps): 35 s on 16 vCPUs (Intel Xeon)"}, {"method": "r²SCANh", "program": "our DFT code", "values": {"volume": 22.68, "a": 6.633, "c": 8.248}, "minus_measured": {"volume": 0.12, "a": -0.014, "c": 0.079}, "volume_above_measured_percent": 0.5, "vCPU_hours": 0.29, "longest_run": "Our DFT code, r²SCAN single point with band energies (8 atoms, 75 k-points, bands at 59 k-points): 37 s on 4 vCPUs (Intel Xeon)"}]}, "without_a_value": [{"methods": ["OFR2 in VASP"], "why": "Our set-up doesn't run it."}]}